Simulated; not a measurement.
{"formula": "BiMn2O5", "space_group": "Pbam", "property": "cell", "units": {"volume": "Å³ per atom", "a": "Å", "b": "Å", "c": "Å"}, "notes": ["The measured volume is a single paper's, mostly at room temperature, and other papers' can differ from it by 1 or 2%.", "A calculated cell leaves out zero-point and thermal expansion, unless its method names them.", "The starting structure is a measured one from the Crystallography Open Database, with 32 atoms in the primitive cell.", "The ground states with a U are in r²SCAN+U (U = 1.7 eV on Mn) and PBE+U (U = 3.9 eV on Mn).", "Each ground state has the lowest of a few collinear magnetic orders, which needn't be the real crystal's.", "A method without structure_from relaxed the crystal itself. Its time sums all of its runs on this crystal, with any search of magnetic orders. A method with structure_from starts from that ground state, whose runs its time leaves out, and so does one with relaxed_again_from, which then relaxes the crystal by its own method. Runs on elements and free atoms, which many crystals share, are mostly left out too. Machines differ, so like runs' times can differ severalfold. K-points are counted before symmetry."], "measured": [{"quantity": "volume", "value": 11.59, "conditions": "at an unlisted temperature", "source": "Niizeki and Wachi, Zeitschrift für Kristallographie 127, 173, 1968; COD 9008146"}, {"quantity": "a", "value": 7.54, "conditions": "at an unlisted temperature", "source": "Niizeki and Wachi, Zeitschrift für Kristallographie 127, 173, 1968; COD 9008146"}, {"quantity": "b", "value": 8.534, "conditions": "at an unlisted temperature", "source": "Niizeki and Wachi, Zeitschrift für Kristallographie 127, 173, 1968; COD 9008146"}, {"quantity": "c", "value": 5.766, "conditions": "at an unlisted temperature", "source": "Niizeki and Wachi, Zeitschrift für Kristallographie 127, 173, 1968; COD 9008146"}], "calculated": {"the local density approximation": [{"method": "LDA", "program": "our DFT code", "values": {"volume": 10.86, "a": 7.313, "b": 8.456, "c": 5.621}, "minus_measured": {"volume": -0.73, "a": -0.227, "b": -0.078, "c": -0.145}, "volume_above_measured_percent": -6.3, "magnetic_order": "antiferromagnetic", "vCPU_hours": 12, "longest_run": "Our DFT code, LDA single point with band energies (64 atoms, 64 k-points, bands at 55 k-points, spin-polarised): 3.7 min on 16 vCPUs (Intel Xeon)"}], "GGAs": [{"method": "AM05", "program": "VASP 6.6.1", "values": {"volume": 11.33, "a": 7.46, "b": 8.537, "c": 5.692}, "minus_measured": {"volume": -0.26, "a": -0.08, "b": 0.003, "c": -0.074}, "volume_above_measured_percent": -2.3, "magnetic_order": "antiferromagnetic"}, {"method": "BLYP", "program": "our DFT code", "values": {"volume": 12.23, "a": 7.735, "b": 8.675, "c": 5.834}, "minus_measured": {"volume": 0.64, "a": 0.195, "b": 0.141, "c": 0.068}, "volume_above_measured_percent": 5.5, "magnetic_order": "antiferromagnetic", "vCPU_hours": 9.1, "longest_run": "Our DFT code, BLYP single point with band energies (64 atoms, 75 k-points, bands at 57 k-points, spin-polarised): 6.4 min on 16 vCPUs (Intel Xeon)"}, {"method": "PBE", "program": "our DFT code", "values": {"volume": 11.79, "a": 7.594, "b": 8.615, "c": 5.766}, "minus_measured": {"volume": 0.2, "a": 0.054, "b": 0.081, "c": 0.0}, "volume_above_measured_percent": 1.7, "magnetic_order": "antiferromagnetic", "vCPU_hours": 7.9, "longest_run": "Our DFT code, PBE single point with band energies (64 atoms, 75 k-points, bands at 52 k-points, spin-polarised): 2.1 min on 16 vCPUs (AMD EPYC)"}, {"method": "PBEsol", "program": "our DFT code", "values": {"volume": 11.27, "a": 7.428, "b": 8.534, "c": 5.687}, "minus_measured": {"volume": -0.32, "a": -0.112, "b": 0.0, "c": -0.079}, "volume_above_measured_percent": -2.8, "magnetic_order": "antiferromagnetic", "vCPU_hours": 13, "longest_run": "Our DFT code, PBEsol relaxation (64 atoms, 75 k-points, spin-polarised, 8 steps): 7.4 min on 16 vCPUs (Intel Xeon)"}, {"method": "revPBE", "program": "our DFT code", "values": {"volume": 12.1, "a": 7.704, "b": 8.651, "c": 5.811}, "minus_measured": {"volume": 0.51, "a": 0.164, "b": 0.117, "c": 0.045}, "volume_above_measured_percent": 4.4, "magnetic_order": "antiferromagnetic", "vCPU_hours": 9.9, "longest_run": "Our DFT code, revPBE single point with band energies (64 atoms, 64 k-points, bands at 17 k-points, spin-polarised): 2.2 min on 16 vCPUs (AMD EPYC)"}, {"method": "RPBE", "program": "our DFT code", "values": {"volume": 12.23, "a": 7.749, "b": 8.663, "c": 5.828}, "minus_measured": {"volume": 0.64, "a": 0.209, "b": 0.129, "c": 0.062}, "volume_above_measured_percent": 5.5, "magnetic_order": "antiferromagnetic", "vCPU_hours": 10, "longest_run": "Our DFT code, RPBE single point with band energies (64 atoms, 64 k-points, bands at 39 k-points, spin-polarised): 3.3 min on 16 vCPUs (AMD EPYC)"}, {"method": "PBEsol, at 300 K with vibrations, on the crystal relaxed again in that", "program": "Our DFT code; the learned potential PET-OMat", "relaxed_again_from": "r²SCAN+U", "calculation": "quasi-harmonic phonons", "magnetic_order_of_its_ground_state": "antiferromagnetic", "notes": ["Learned potentials only chose its wavevectors and screened its stability."], "values": {"volume": 11.5}, "details": {"volume": "and 11.38 without them"}, "minus_measured": {"volume": -0.09}, "vCPU_hours": 306, "longest_run": "Our DFT code, PBEsol single point (64 atoms, 80 k-points, spin-polarised): 29 min on 16 vCPUs (AMD EPYC)"}], "GGAs with dispersion forces": [{"method": "BEEF-vdW", "program": "VASP 6.6.1", "values": {"volume": 12.05, "a": 7.672, "b": 8.653, "c": 5.807}, "minus_measured": {"volume": 0.46, "a": 0.132, "b": 0.119, "c": 0.041}, "volume_above_measured_percent": 3.9, "magnetic_order": "antiferromagnetic"}, {"method": "optB86b-vdW", "program": "VASP 6.6.1", "values": {"volume": 11.5, "a": 7.476, "b": 8.591, "c": 5.728}, "minus_measured": {"volume": -0.09, "a": -0.064, "b": 0.057, "c": -0.038}, "volume_above_measured_percent": -0.8, "magnetic_order": "antiferromagnetic"}, {"method": "optB88-vdW", "program": "VASP 6.6.1", "values": {"volume": 11.64, "a": 7.518, "b": 8.614, "c": 5.751}, "minus_measured": {"volume": 0.05, "a": -0.022, "b": 0.08, "c": -0.015}, "volume_above_measured_percent": 0.4, "magnetic_order": "antiferromagnetic"}, {"method": "PBE+D3", "program": "our DFT code", "values": {"volume": 11.55, "a": 7.502, "b": 8.589, "c": 5.737}, "minus_measured": {"volume": -0.04, "a": -0.038, "b": 0.055, "c": -0.029}, "volume_above_measured_percent": -0.4, "magnetic_order": "antiferromagnetic", "vCPU_hours": 9.0, "longest_run": "Our DFT code, PBE+D3 relaxation (64 atoms, 75 k-points, spin-polarised, 7 steps): 4.2 min on 16 vCPUs (Intel Xeon)"}, {"method": "rev-vdW-DF2", "program": "VASP 6.6.1", "values": {"volume": 11.53, "a": 7.491, "b": 8.595, "c": 5.732}, "minus_measured": {"volume": -0.06, "a": -0.049, "b": 0.061, "c": -0.034}, "volume_above_measured_percent": -0.5, "magnetic_order": "antiferromagnetic"}, {"method": "revPBE+D3", "program": "our DFT code", "caution": "Some of these results are doubtful; see the notes after them.", "values": {"volume": 11.6, "a": 7.506, "b": 8.605, "c": 5.748}, "minus_measured": {"volume": 0.01, "a": -0.034, "b": 0.071, "c": -0.018}, "volume_above_measured_percent": 0.1, "magnetic_order": "antiferromagnetic", "vCPU_hours": 8.0, "longest_run": "Our DFT code, revPBE+D3 single point with band energies (64 atoms, 75 k-points, bands at 52 k-points, spin-polarised): 2.7 min on 16 vCPUs (AMD EPYC)", "notes_on_the_results": {"notes": ["D3's coefficients change steeply with this crystal's size, which may have given it a false cell, energy, modulus or magnetic order."]}}, {"method": "rVV10", "program": "VASP 6.6.1", "values": {"volume": 11.88, "a": 7.567, "b": 8.668, "c": 5.795}, "minus_measured": {"volume": 0.29, "a": 0.027, "b": 0.134, "c": 0.029}, "volume_above_measured_percent": 2.4, "magnetic_order": "antiferromagnetic"}, {"method": "vdW-DF-cx", "program": "VASP 6.6.1", "values": {"volume": 11.37, "a": 7.438, "b": 8.57, "c": 5.708}, "minus_measured": {"volume": -0.22, "a": -0.102, "b": 0.036, "c": -0.058}, "volume_above_measured_percent": -1.9, "magnetic_order": "antiferromagnetic"}, {"method": "vdW-DF2", "program": "VASP 6.6.1", "values": {"volume": 12.46, "a": 7.747, "b": 8.753, "c": 5.878}, "minus_measured": {"volume": 0.87, "a": 0.207, "b": 0.219, "c": 0.112}, "volume_above_measured_percent": 7.4, "magnetic_order": "antiferromagnetic"}, {"method": "vdW-DF3-opt2", "program": "VASP 6.6.1", "values": {"volume": 11.47, "a": 7.473, "b": 8.585, "c": 5.723}, "minus_measured": {"volume": -0.12, "a": -0.067, "b": 0.051, "c": -0.043}, "volume_above_measured_percent": -1.0, "magnetic_order": "antiferromagnetic"}], "meta-GGAs": [{"method": "LAK", "program": "VASP 6.6.1", "values": {"volume": 12.06, "a": 7.702, "b": 8.616, "c": 5.814}, "minus_measured": {"volume": 0.47, "a": 0.162, "b": 0.082, "c": 0.048}, "volume_above_measured_percent": 4.0, "magnetic_order": "antiferromagnetic"}, {"method": "MS2", "program": "VASP 6.6.1", "values": {"volume": 11.46, "a": 7.499, "b": 8.551, "c": 5.717}, "minus_measured": {"volume": -0.13, "a": -0.041, "b": 0.017, "c": -0.049}, "volume_above_measured_percent": -1.2, "magnetic_order": "antiferromagnetic"}, {"method": "revTPSS", "program": "VASP 6.6.1", "values": {"volume": 11.52, "a": 7.481, "b": 8.596, "c": 5.731}, "minus_measured": {"volume": -0.07, "a": -0.059, "b": 0.062, "c": -0.035}, "volume_above_measured_percent": -0.7, "magnetic_order": "antiferromagnetic"}, {"method": "r²SCAN", "program": "our DFT code", "values": {"volume": 11.55, "a": 7.537, "b": 8.551, "c": 5.734}, "minus_measured": {"volume": -0.04, "a": -0.003, "b": 0.017, "c": -0.032}, "volume_above_measured_percent": -0.4, "magnetic_order": "antiferromagnetic", "vCPU_hours": 8.0, "H100_GPU_hours": 0.0049, "longest_run": "Our DFT code, r²SCAN single point (64 atoms, 64 k-points, spin-polarised): 9.4 min on 4 vCPUs (Intel Xeon Platinum 8375C)"}, {"method": "r²SCAN", "program": "VASP 6.6.1", "values": {"volume": 11.56, "a": 7.538, "b": 8.557, "c": 5.736}, "minus_measured": {"volume": -0.03, "a": -0.002, "b": 0.023, "c": -0.03}, "volume_above_measured_percent": -0.3, "magnetic_order": "antiferromagnetic"}, {"method": "r²SCAN+D3", "program": "our DFT code", "values": {"volume": 11.44, "a": 7.494, "b": 8.54, "c": 5.721}, "minus_measured": {"volume": -0.15, "a": -0.046, "b": 0.006, "c": -0.045}, "volume_above_measured_percent": -1.3, "magnetic_order": "antiferromagnetic", "vCPU_hours": 11, "longest_run": "Our DFT code, r²SCAN+D3 single point with band energies (64 atoms, 64 k-points, bands at 28 k-points, spin-polarised): 3.7 min on 16 vCPUs (Intel Xeon)"}, {"method": "r²SCAN+D4", "program": "our DFT code", "values": {"volume": 11.45, "a": 7.499, "b": 8.536, "c": 5.723}, "minus_measured": {"volume": -0.14, "a": -0.041, "b": 0.002, "c": -0.043}, "volume_above_measured_percent": -1.3, "magnetic_order": "antiferromagnetic", "vCPU_hours": 13, "longest_run": "Our DFT code, r²SCAN+D4 single point with band energies (64 atoms, 64 k-points, bands at 59 k-points, spin-polarised): 13 min on 16 vCPUs (Intel Xeon)"}, {"method": "r²SCAN+rVV10", "program": "our DFT code", "values": {"volume": 11.41, "a": 7.476, "b": 8.542, "c": 5.719}, "minus_measured": {"volume": -0.18, "a": -0.064, "b": 0.008, "c": -0.047}, "volume_above_measured_percent": -1.6, "magnetic_order": "antiferromagnetic", "vCPU_hours": 13, "longest_run": "Our DFT code, r²SCAN+rVV10 single point with band energies (64 atoms, 75 k-points, bands at 41 k-points, spin-polarised): 9.9 min on 16 vCPUs (Intel Xeon)"}, {"method": "SCAN", "program": "VASP 6.6.1", "values": {"volume": 11.47, "a": 7.514, "b": 8.542, "c": 5.72}, "minus_measured": {"volume": -0.12, "a": -0.026, "b": 0.008, "c": -0.046}, "volume_above_measured_percent": -1.0, "magnetic_order": "antiferromagnetic"}], "functionals with a Hubbard U": [{"method": "PBE+U", "program": "our DFT code", "values": {"volume": 12.18, "a": 7.692, "b": 8.638, "c": 5.868}, "minus_measured": {"volume": 0.59, "a": 0.152, "b": 0.104, "c": 0.102}, "volume_above_measured_percent": 5.1, "magnetic_order": "ferromagnetic", "vCPU_hours": 4.4, "longest_run": "Our DFT code, PBE+U single point with band energies (32 atoms, 128 k-points, bands at 94 k-points, spin-polarised): 84 s on 16 vCPUs (AMD EPYC)"}, {"method": "r²SCAN+U", "program": "our DFT code", "values": {"volume": 11.69, "a": 7.562, "b": 8.555, "c": 5.785}, "minus_measured": {"volume": 0.1, "a": 0.022, "b": 0.021, "c": 0.019}, "volume_above_measured_percent": 0.9, "magnetic_order": "antiferromagnetic", "vCPU_hours": 13, "longest_run": "Our DFT code, r²SCAN+U single point with band energies (64 atoms, 60 k-points, bands at 81 k-points, spin-polarised): 8.2 min on 16 vCPUs (Intel Xeon)"}, {"method": "r²SCAN+U, at 300 K with vibrations", "program": "Our DFT code; the learned potential PET-OMat", "structure_from": "r²SCAN+U", "calculation": "quasi-harmonic phonons", "magnetic_order_of_its_ground_state": "antiferromagnetic", "notes": ["Learned potentials only chose its wavevectors and screened its stability."], "values": {"volume": 11.82}, "details": {"volume": "and 11.69 without them"}, "minus_measured": {"volume": 0.23}, "vCPU_hours": 158, "longest_run": "Our DFT code, r²SCAN+U single point (128 atoms, 18 k-points, spin-polarised): 18 min on 16 vCPUs (Intel Xeon)"}], "hybrid functionals": [{"method": "B3LYP", "program": "our DFT code", "values": {"volume": 11.97, "a": 7.725, "b": 8.573, "c": 5.782}, "minus_measured": {"volume": 0.38, "a": 0.185, "b": 0.039, "c": 0.016}, "volume_above_measured_percent": 3.2, "magnetic_order": "antiferromagnetic", "vCPU_hours": 22, "H100_GPU_hours": 0.0026, "longest_run": "Our DFT code, r²SCAN single point (64 atoms, 64 k-points, spin-polarised): 9.4 min on 4 vCPUs (Intel Xeon Platinum 8375C)"}, {"method": "HSE06", "program": "our DFT code", "values": {"volume": 11.59, "a": 7.607, "b": 8.51, "c": 5.731}, "minus_measured": {"volume": 0.0, "a": 0.067, "b": -0.024, "c": -0.035}, "volume_above_measured_percent": 0.0, "magnetic_order": "antiferromagnetic", "vCPU_hours": 23, "H100_GPU_hours": 0.0026, "longest_run": "Our DFT code, r²SCAN single point (64 atoms, 64 k-points, spin-polarised): 9.4 min on 4 vCPUs (Intel Xeon Platinum 8375C)"}, {"method": "HSE06+D3", "program": "our DFT code", "values": {"volume": 11.32, "a": 7.493, "b": 8.486, "c": 5.699}, "minus_measured": {"volume": -0.27, "a": -0.047, "b": -0.048, "c": -0.067}, "volume_above_measured_percent": -2.3, "magnetic_order": "antiferromagnetic", "vCPU_hours": 24, "longest_run": "Our DFT code, HSE06+D3 single point (64 atoms, 6 k-points, spin-polarised): 10 min on 32 vCPUs (Intel Xeon)"}, {"method": "HSEsol", "program": "our DFT code", "values": {"volume": 11.25, "a": 7.486, "b": 8.465, "c": 5.68}, "minus_measured": {"volume": -0.34, "a": -0.054, "b": -0.069, "c": -0.086}, "volume_above_measured_percent": -3.0, "magnetic_order": "antiferromagnetic", "vCPU_hours": 47, "H100_GPU_hours": 0.0026, "longest_run": "Our DFT code, HSEsol relaxation (64 atoms, 6 k-points, spin-polarised, 7 steps): 28 min on 32 vCPUs (AMD EPYC)"}, {"method": "PBE0", "program": "our DFT code", "values": {"volume": 11.59, "a": 7.603, "b": 8.511, "c": 5.73}, "minus_measured": {"volume": 0.0, "a": 0.063, "b": -0.023, "c": -0.036}, "volume_above_measured_percent": -0.1, "magnetic_order": "antiferromagnetic", "vCPU_hours": 22, "H100_GPU_hours": 0.0026, "longest_run": "Our DFT code, r²SCAN single point (64 atoms, 64 k-points, spin-polarised): 9.4 min on 4 vCPUs (Intel Xeon Platinum 8375C)"}, {"method": "r²SCAN0", "program": "our DFT code", "values": {"volume": 11.44, "a": 7.555, "b": 8.483, "c": 5.714}, "minus_measured": {"volume": -0.15, "a": 0.015, "b": -0.051, "c": -0.052}, "volume_above_measured_percent": -1.3, "magnetic_order": "antiferromagnetic", "vCPU_hours": 21, "H100_GPU_hours": 0.0026, "longest_run": "Our DFT code, r²SCAN single point (64 atoms, 64 k-points, spin-polarised): 9.4 min on 4 vCPUs (Intel Xeon Platinum 8375C)"}, {"method": "r²SCANh", "program": "our DFT code", "values": {"volume": 11.51, "a": 7.551, "b": 8.522, "c": 5.726}, "minus_measured": {"volume": -0.08, "a": 0.011, "b": -0.012, "c": -0.04}, "volume_above_measured_percent": -0.7, "magnetic_order": "antiferromagnetic", "vCPU_hours": 25, "H100_GPU_hours": 0.0026, "longest_run": "Our DFT code, r²SCANh single point (64 atoms, 6 k-points, spin-polarised): 15 min on 32 vCPUs (Intel Xeon)"}]}, "without_a_value": [{"methods": ["OFR2 in VASP"], "why": "Our set-up doesn't run it."}, {"methods": ["AFQMC on the volume"], "why": "Our set-up doesn't run it: As it's set up here, AFQMC walks closed shells at one k-point, so it takes only an insulator without moments, and this crystal isn't one."}]}